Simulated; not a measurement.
{"formula": "RbI", "space_group": "Fm-3m", "property": "heat capacity and entropy", "units": {"heat capacity": "J/(K·mol of atoms)", "standard entropy": "J/(K·mol of atoms)"}, "notes": ["A measured heat capacity is at constant pressure, and so tends to lie above one at constant volume. It also includes any share of the spins and of the conduction electrons.", "A measured entropy includes any share of the spins and of the conduction electrons, and what expansion adds, which a value at a fixed volume leaves out.", "The starting structure is a measured one from the Crystallography Open Database, with 2 atoms in the primitive cell.", "A method without structure_from relaxed the crystal itself. Its time sums all of its runs on this crystal, with any search of magnetic orders. A method with structure_from starts from that ground state, whose runs its time leaves out, and so does one with relaxed_again_from, which then relaxes the crystal by its own method. Runs on elements and free atoms, which many crystals share, are mostly left out too. Machines differ, so like runs' times can differ severalfold. K-points are counted before symmetry."], "measured": [{"quantity": "heat capacity", "value": 26.25, "conditions": "at 300 K", "source": "quoted by Nath et al., arXiv:1603.06924, 2016"}, {"quantity": "standard entropy", "value": 59.2, "conditions": "at 298 K", "source": "quoted by the CRC Handbook of Chemistry and Physics, 2000"}], "calculated": {"learned potentials": [{"method": "PET-MAD", "program": "the learned potential PET-MAD", "relaxed_again_from": "r²SCAN+rVV10", "calculation": "harmonic phonons in a learned potential", "qualified_as": {"heat capacity": "harmonic, at constant volume, on a structure that the potential relaxed and DFT didn't, at 298 K", "standard entropy": "harmonic, on a structure that the potential relaxed and DFT didn't, at 298 K"}, "values": {"heat capacity": 24.8, "standard entropy": 58.0}, "minus_measured": {"heat capacity": -1.4, "standard entropy": -1.2}, "vCPU_hours": 0.022, "longest_run": "phonopy, phonon dispersion from given force constants (2 atoms): 2 s on 4 vCPUs (AMD EPYC)"}, {"method": "PET-MAD, quasi-harmonic to first order, at constant pressure, on a structure that the potential relaxed and DFT didn't, at 300 K", "program": "the learned potential PET-MAD", "relaxed_again_from": "r²SCAN+rVV10", "calculation": "quasi-harmonic phonons in a learned potential", "values": {"heat capacity": 25.7}, "minus_measured": {"heat capacity": -0.6}, "vCPU_hours": 0.033, "longest_run": "The learned potential PET-MAD, relaxation, and quasi-harmonic phonons in supercells (2-atom unit cell): 19 s on 4 vCPUs (AMD EPYC)"}, {"method": "PET-OMAD", "program": "the learned potential PET-OMAD", "relaxed_again_from": "r²SCAN+rVV10", "calculation": "harmonic phonons in a learned potential", "qualified_as": {"heat capacity": "harmonic, at constant volume, on a structure that the potential relaxed and DFT didn't, at 298 K", "standard entropy": "harmonic, on a structure that the potential relaxed and DFT didn't, at 298 K"}, "values": {"heat capacity": 24.8, "standard entropy": 60.4}, "minus_measured": {"heat capacity": -1.4, "standard entropy": 1.2}, "vCPU_hours": 0.019, "longest_run": "phonopy, phonon dispersion from given force constants (2 atoms): 2 s on 4 vCPUs (AMD EPYC)"}, {"method": "PET-OMAD, quasi-harmonic to first order, at constant pressure, on a structure that the potential relaxed and DFT didn't, at 300 K", "program": "the learned potential PET-OMAD", "relaxed_again_from": "r²SCAN+rVV10", "calculation": "quasi-harmonic phonons in a learned potential", "values": {"heat capacity": 26.8}, "minus_measured": {"heat capacity": 0.6}, "vCPU_hours": 0.027, "longest_run": "The learned potential PET-OMAD, relaxation, and quasi-harmonic phonons in supercells (2-atom unit cell): 17 s on 4 vCPUs (AMD EPYC)"}, {"method": "PET-OMat", "program": "the learned potential PET-OMat", "relaxed_again_from": "r²SCAN+rVV10", "calculation": "harmonic phonons in a learned potential", "qualified_as": {"heat capacity": "harmonic, at constant volume, on a structure that the potential relaxed and DFT didn't, at 298 K", "standard entropy": "harmonic, on a structure that the potential relaxed and DFT didn't, at 298 K"}, "values": {"heat capacity": 24.8, "standard entropy": 61.5}, "minus_measured": {"heat capacity": -1.4, "standard entropy": 2.3}, "vCPU_hours": 0.018, "longest_run": "phonopy, phonon spectrum and thermal properties from given force constants (2 atoms): 1 s on 4 vCPUs (AMD EPYC)"}, {"method": "PET-OMat, quasi-harmonic to first order, at constant pressure, on a structure that the potential relaxed and DFT didn't, at 300 K", "program": "the learned potential PET-OMat", "relaxed_again_from": "r²SCAN+rVV10", "calculation": "quasi-harmonic phonons in a learned potential", "values": {"heat capacity": 26.7}, "minus_measured": {"heat capacity": 0.4}, "vCPU_hours": 0.029, "longest_run": "The learned potential PET-OMat, relaxation, and quasi-harmonic phonons in supercells (2-atom unit cell): 16 s on 4 vCPUs (AMD EPYC)"}], "GGAs": [{"method": "PBEsol, quasi-harmonic to first order, at constant pressure, with the electrons' part, if any, at 300 K, on the crystal relaxed again in that", "program": "The DFT code; the learned potential PET-OMAD; the learned potential PET-MAD; the learned potential PET-OMat", "relaxed_again_from": "r²SCAN+rVV10", "calculation": "quasi-harmonic phonons", "notes": ["Learned potentials only chose its wavevectors and screened its stability."], "values": {"heat capacity": 26.2}, "minus_measured": {"heat capacity": -0.1}, "vCPU_hours": 0.94, "longest_run": "PBEsol single point (12 atoms, 25 k-points): 61 s on 4 vCPUs (Intel Xeon)"}], "meta-GGAs": [{"method": "r²SCAN+rVV10, quasi-harmonic to first order, at constant pressure, with the electrons' part, if any, at 300 K", "program": "The DFT code; the learned potential PET-OMAD; the learned potential PET-MAD; the learned potential PET-OMat", "structure_from": "r²SCAN+rVV10", "calculation": "quasi-harmonic phonons", "notes": ["Learned potentials only chose its wavevectors and screened its stability."], "values": {"heat capacity": 25.8}, "minus_measured": {"heat capacity": -0.4}, "vCPU_hours": 8.9, "longest_run": "r²SCAN+rVV10 single point (12 atoms, 24 k-points): 5.5 min on 4 vCPUs (Intel Xeon)"}]}}